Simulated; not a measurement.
{"formula": "BaPd2As2", "space_group": "I4/mmm", "property": "Sommerfeld coefficient", "units": {"Sommerfeld coefficient": "mJ/(mol K²)"}, "notes": ["A measured coefficient includes the enhancement of the electrons' mass by phonons and by spin fluctuations.", "A value from a ground state's bands leaves out spin–orbit coupling.", "The starting structure is a calculated one from the Materials Project, with 5 atoms in the primitive cell.", "A method without structure_from relaxed the crystal itself. Its time sums all of its runs on this crystal, with any search of magnetic orders. A method with structure_from starts from that ground state, whose runs its time leaves out, and so does one with relaxed_again_from, which then relaxes the crystal by its own method. Runs on elements and free atoms, which many crystals share, are mostly left out too. Machines differ, so like runs' times can differ severalfold. K-points are counted before symmetry."], "measured": [{"quantity": "Sommerfeld coefficient", "value": 6.1, "conditions": "by heat capacity, on single crystals", "source": "Kudo et al., arXiv:1705.08054, 2017"}], "calculated": {"the local density approximation": [{"method": "LDA's bands alone, averaged over about 0.1 eV", "program": "our DFT code", "values": {"Sommerfeld coefficient": 4.92}, "minus_measured": {"Sommerfeld coefficient": -1.18}, "vCPU_hours": 0.12, "longest_run": "Our DFT code, LDA single point with band energies (5 atoms, 512 k-points, bands at 199 k-points): 24 s on 4 vCPUs (Intel Xeon)"}], "GGAs": [{"method": "AM05's bands alone, averaged over about 0.1 eV", "program": "VASP 6.6.1", "values": {"Sommerfeld coefficient": 5.05}, "minus_measured": {"Sommerfeld coefficient": -1.05}}, {"method": "BLYP's bands alone, averaged over about 0.1 eV", "program": "our DFT code", "values": {"Sommerfeld coefficient": 7.47}, "minus_measured": {"Sommerfeld coefficient": 1.37}, "vCPU_hours": 0.29, "longest_run": "Our DFT code, BLYP single point (10 atoms, 128 k-points, spin-polarised, light settings): 31 s on 4 vCPUs (Intel Xeon)"}, {"method": "PBE's bands alone, averaged over about 0.1 eV", "program": "our DFT code", "values": {"Sommerfeld coefficient": 5.26}, "minus_measured": {"Sommerfeld coefficient": -0.84}, "vCPU_hours": 0.13, "longest_run": "Our DFT code, PBE single point with band energies (5 atoms, 400 k-points, bands at 199 k-points): 37 s on 4 vCPUs (Intel Xeon)"}, {"method": "PBEsol's bands alone, averaged over about 0.1 eV", "program": "our DFT code", "values": {"Sommerfeld coefficient": 5.02}, "minus_measured": {"Sommerfeld coefficient": -1.08}, "vCPU_hours": 0.13, "longest_run": "Our DFT code, PBEsol single point with band energies (5 atoms, 512 k-points, bands at 199 k-points): 25 s on 4 vCPUs (Intel Xeon)"}, {"method": "revPBE's bands alone, averaged over about 0.1 eV", "program": "our DFT code", "values": {"Sommerfeld coefficient": 5.35}, "minus_measured": {"Sommerfeld coefficient": -0.75}, "vCPU_hours": 0.12, "longest_run": "Our DFT code, revPBE single point with band energies (5 atoms, 400 k-points, bands at 199 k-points): 33 s on 4 vCPUs (Intel Xeon)"}, {"method": "RPBE's bands alone, averaged over about 0.1 eV", "program": "our DFT code", "values": {"Sommerfeld coefficient": 5.36}, "minus_measured": {"Sommerfeld coefficient": -0.74}, "vCPU_hours": 0.12, "longest_run": "Our DFT code, RPBE single point with band energies (5 atoms, 400 k-points, bands at 184 k-points): 32 s on 4 vCPUs (Intel Xeon)"}], "GGAs with dispersion forces": [{"method": "BEEF-vdW's bands alone, averaged over about 0.1 eV", "program": "VASP 6.6.1", "values": {"Sommerfeld coefficient": 5.38}, "minus_measured": {"Sommerfeld coefficient": -0.72}}, {"method": "optB86b-vdW's bands alone, averaged over about 0.1 eV", "program": "VASP 6.6.1", "values": {"Sommerfeld coefficient": 5.17}, "minus_measured": {"Sommerfeld coefficient": -0.93}}, {"method": "optB88-vdW's bands alone, averaged over about 0.1 eV", "program": "VASP 6.6.1", "values": {"Sommerfeld coefficient": 5.27}, "minus_measured": {"Sommerfeld coefficient": -0.83}}, {"method": "PBE+D3's bands alone, averaged over about 0.1 eV", "program": "our DFT code", "values": {"Sommerfeld coefficient": 5.06}, "minus_measured": {"Sommerfeld coefficient": -1.04}, "vCPU_hours": 0.13, "longest_run": "Our DFT code, PBE+D3 single point with band energies (5 atoms, 512 k-points, bands at 199 k-points): 37 s on 4 vCPUs (Intel Xeon)"}, {"method": "rev-vdW-DF2's bands alone, averaged over about 0.1 eV", "program": "VASP 6.6.1", "values": {"Sommerfeld coefficient": 5.17}, "minus_measured": {"Sommerfeld coefficient": -0.93}}, {"method": "revPBE+D3's bands alone, averaged over about 0.1 eV", "program": "our DFT code", "values": {"Sommerfeld coefficient": 4.97}, "minus_measured": {"Sommerfeld coefficient": -1.13}, "vCPU_hours": 0.11, "longest_run": "Our DFT code, revPBE+D3 single point with band energies (5 atoms, 512 k-points, bands at 199 k-points): 37 s on 4 vCPUs (Intel Xeon)"}, {"method": "rVV10's bands alone, averaged over about 0.1 eV", "program": "VASP 6.6.1", "values": {"Sommerfeld coefficient": 5.42}, "minus_measured": {"Sommerfeld coefficient": -0.68}}, {"method": "vdW-DF-cx's bands alone, averaged over about 0.1 eV", "program": "VASP 6.6.1", "values": {"Sommerfeld coefficient": 5.08}, "minus_measured": {"Sommerfeld coefficient": -1.02}}, {"method": "vdW-DF2's bands alone, averaged over about 0.1 eV", "program": "VASP 6.6.1", "values": {"Sommerfeld coefficient": 6.05}, "minus_measured": {"Sommerfeld coefficient": -0.05}}, {"method": "vdW-DF3-opt2's bands alone, averaged over about 0.1 eV", "program": "VASP 6.6.1", "values": {"Sommerfeld coefficient": 5.17}, "minus_measured": {"Sommerfeld coefficient": -0.93}}], "meta-GGAs": [{"method": "LAK's bands alone, averaged over about 0.1 eV", "program": "VASP 6.6.1", "values": {"Sommerfeld coefficient": 5.28}, "minus_measured": {"Sommerfeld coefficient": -0.82}}, {"method": "MS2's bands alone, averaged over about 0.1 eV", "program": "VASP 6.6.1", "values": {"Sommerfeld coefficient": 4.97}, "minus_measured": {"Sommerfeld coefficient": -1.13}}, {"method": "revTPSS's bands alone, averaged over about 0.1 eV", "program": "VASP 6.6.1", "values": {"Sommerfeld coefficient": 5.06}, "minus_measured": {"Sommerfeld coefficient": -1.04}}, {"method": "r²SCAN's bands alone, averaged over about 0.1 eV", "program": "our DFT code", "values": {"Sommerfeld coefficient": 5.02}, "minus_measured": {"Sommerfeld coefficient": -1.08}, "vCPU_hours": 0.11, "longest_run": "Our DFT code, r²SCAN relaxation (5 atoms, 864 k-points, 4 steps): 17 s on 4 vCPUs (AMD EPYC)"}, {"method": "r²SCAN's bands alone, averaged over about 0.1 eV", "program": "VASP 6.6.1", "values": {"Sommerfeld coefficient": 5.02}, "minus_measured": {"Sommerfeld coefficient": -1.08}}, {"method": "r²SCAN+D3's bands alone, averaged over about 0.1 eV", "program": "our DFT code", "values": {"Sommerfeld coefficient": 4.92}, "minus_measured": {"Sommerfeld coefficient": -1.18}, "vCPU_hours": 0.11, "longest_run": "Our DFT code, r²SCAN+D3 single point with band energies (5 atoms, 432 k-points, bands at 199 k-points): 25 s on 4 vCPUs (Intel Xeon)"}, {"method": "r²SCAN+D4's bands alone, averaged over about 0.1 eV", "program": "our DFT code", "values": {"Sommerfeld coefficient": 4.96}, "minus_measured": {"Sommerfeld coefficient": -1.14}, "vCPU_hours": 0.13, "longest_run": "Our DFT code, r²SCAN+D4 single point with band energies (5 atoms, 432 k-points, bands at 199 k-points): 42 s on 4 vCPUs (Intel Xeon)"}, {"method": "r²SCAN+rVV10's bands alone, averaged over about 0.1 eV", "program": "our DFT code", "values": {"Sommerfeld coefficient": 4.93}, "minus_measured": {"Sommerfeld coefficient": -1.17}, "vCPU_hours": 0.12, "longest_run": "Our DFT code, r²SCAN+rVV10 single point with band energies (5 atoms, 432 k-points, bands at 199 k-points): 25 s on 4 vCPUs (Intel Xeon)"}, {"method": "SCAN's bands alone, averaged over about 0.1 eV", "program": "VASP 6.6.1", "values": {"Sommerfeld coefficient": 7.0}, "minus_measured": {"Sommerfeld coefficient": 0.9}}]}, "without_a_value": [{"methods": ["OFR2 in VASP"], "why": "Our set-up doesn't run it."}]}